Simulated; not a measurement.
{"formula": "HgSe", "space_group": "F-43m", "property": "optical phonons", "units": {"highest phonon at Γ without LO–TO splitting": "cm⁻¹"}, "notes": ["A measured frequency includes anharmonicity, which a harmonic one leaves out, and a mode that the measurement doesn't see can lie higher.", "The starting structure is a measured one from the Crystallography Open Database, with 2 atoms in the primitive cell.", "A method without structure_from relaxed the crystal itself. Its time sums all of its runs on this crystal, with any search of magnetic orders. A method with structure_from starts from that ground state, whose runs its time leaves out, and so does one with relaxed_again_from, which then relaxes the crystal by its own method. Runs on elements and free atoms, which many crystals share, are mostly left out too. Machines differ, so like runs' times can differ severalfold. K-points are counted before symmetry."], "measured": [{"quantity": "highest zone-centre phonon that isn't an LO mode", "value": 133, "conditions": "at 90 K, by Raman scattering, on a single crystal", "source": "quoted by Cardona et al., arXiv:0908.2634, 2009"}], "calculated": {"learned potentials": [{"method": "PET-MAD, harmonic, on a structure that the potential relaxed and DFT didn't", "program": "the learned potential PET-MAD", "relaxed_again_from": "r²SCAN+rVV10", "calculation": "harmonic phonons in a learned potential", "values": {"highest phonon at Γ without LO–TO splitting": 111}, "minus_measured": {"highest phonon at Γ without LO–TO splitting": -22}, "vCPU_hours": 0.03, "longest_run": "phonopy, phonon dispersion from given force constants (2 atoms): 2 s on 4 vCPUs (AMD EPYC)"}, {"method": "PET-OMAD, harmonic, on a structure that the potential relaxed and DFT didn't", "program": "the learned potential PET-OMAD", "relaxed_again_from": "r²SCAN+rVV10", "calculation": "harmonic phonons in a learned potential", "values": {"highest phonon at Γ without LO–TO splitting": 125}, "minus_measured": {"highest phonon at Γ without LO–TO splitting": -8}, "vCPU_hours": 0.021, "longest_run": "phonopy, phonon dispersion from given force constants (2 atoms): 2 s on 4 vCPUs (AMD EPYC)"}, {"method": "PET-OMat, harmonic, on a structure that the potential relaxed and DFT didn't", "program": "the learned potential PET-OMat", "relaxed_again_from": "r²SCAN+rVV10", "calculation": "harmonic phonons in a learned potential", "values": {"highest phonon at Γ without LO–TO splitting": 115}, "minus_measured": {"highest phonon at Γ without LO–TO splitting": -18}, "vCPU_hours": 0.019, "longest_run": "phonopy, phonon spectrum and thermal properties from given force constants (2 atoms): 2 s on 4 vCPUs (AMD EPYC)"}], "the local density approximation": [{"method": "LDA", "program": "our DFT code", "structure_from": "LDA", "calculation": "lattice dynamics at Γ", "values": {"highest phonon at Γ without LO–TO splitting": 132}, "minus_measured": {"highest phonon at Γ without LO–TO splitting": -1}, "vCPU_hours": 0.028, "longest_run": "Our DFT code, LDA DFPT Γ-point phonons with their ground state (2 atoms, 15×15×15 k-mesh): 25 s on 4 vCPUs (Intel Xeon)"}], "GGAs": [{"method": "AM05", "program": "VASP 6.6.1", "structure_from": "AM05", "calculation": "lattice dynamics at Γ", "values": {"highest phonon at Γ without LO–TO splitting": 119}, "minus_measured": {"highest phonon at Γ without LO–TO splitting": -14}}, {"method": "BLYP", "program": "our DFT code", "structure_from": "BLYP", "calculation": "lattice dynamics at Γ", "values": {"highest phonon at Γ without LO–TO splitting": 96.3}, "minus_measured": {"highest phonon at Γ without LO–TO splitting": -36.7}, "vCPU_hours": 0.032, "longest_run": "Our DFT code, BLYP DFPT Γ-point phonons with their ground state (2 atoms, 15×15×15 k-mesh): 29 s on 4 vCPUs (Intel Xeon)"}, {"method": "PBE", "program": "our DFT code", "structure_from": "PBE", "calculation": "lattice dynamics at Γ", "values": {"highest phonon at Γ without LO–TO splitting": 110}, "minus_measured": {"highest phonon at Γ without LO–TO splitting": -23}, "vCPU_hours": 0.028, "longest_run": "Our DFT code, PBE DFPT Γ-point phonons with their ground state (2 atoms, 15×15×15 k-mesh): 25 s on 4 vCPUs (Intel Xeon)"}, {"method": "PBEsol", "program": "our DFT code", "structure_from": "PBEsol", "calculation": "lattice dynamics at Γ", "values": {"highest phonon at Γ without LO–TO splitting": 124}, "minus_measured": {"highest phonon at Γ without LO–TO splitting": -9}, "vCPU_hours": 0.028, "longest_run": "Our DFT code, PBEsol DFPT Γ-point phonons with their ground state (2 atoms, 15×15×15 k-mesh): 25 s on 4 vCPUs (Intel Xeon)"}, {"method": "revPBE", "program": "our DFT code", "structure_from": "revPBE", "calculation": "lattice dynamics at Γ", "values": {"highest phonon at Γ without LO–TO splitting": 101}, "minus_measured": {"highest phonon at Γ without LO–TO splitting": -32}, "vCPU_hours": 0.03, "longest_run": "Our DFT code, revPBE DFPT Γ-point phonons with their ground state (2 atoms, 15×15×15 k-mesh): 27 s on 4 vCPUs (Intel Xeon)"}, {"method": "RPBE", "program": "our DFT code", "structure_from": "RPBE", "calculation": "lattice dynamics at Γ", "values": {"highest phonon at Γ without LO–TO splitting": 98.2}, "minus_measured": {"highest phonon at Γ without LO–TO splitting": -34.8}, "vCPU_hours": 0.033, "longest_run": "Our DFT code, RPBE DFPT Γ-point phonons with their ground state (2 atoms, 15×15×15 k-mesh): 30 s on 4 vCPUs (Intel Xeon)"}], "GGAs with dispersion forces": [{"method": "BEEF-vdW", "program": "VASP 6.6.1", "structure_from": "BEEF-vdW", "calculation": "lattice dynamics at Γ", "values": {"highest phonon at Γ without LO–TO splitting": 103}, "minus_measured": {"highest phonon at Γ without LO–TO splitting": -30}}, {"method": "optB86b-vdW", "program": "VASP 6.6.1", "structure_from": "optB86b-vdW", "calculation": "lattice dynamics at Γ", "values": {"highest phonon at Γ without LO–TO splitting": 118}, "minus_measured": {"highest phonon at Γ without LO–TO splitting": -15}}, {"method": "optB88-vdW", "program": "VASP 6.6.1", "structure_from": "optB88-vdW", "calculation": "lattice dynamics at Γ", "values": {"highest phonon at Γ without LO–TO splitting": 115}, "minus_measured": {"highest phonon at Γ without LO–TO splitting": -18}}, {"method": "PBE+D3", "program": "our DFT code", "structure_from": "PBE+D3", "calculation": "lattice dynamics at Γ", "values": {"highest phonon at Γ without LO–TO splitting": 122}, "minus_measured": {"highest phonon at Γ without LO–TO splitting": -11}, "vCPU_hours": 0.03, "longest_run": "Our DFT code, PBE+D3 DFPT Γ-point phonons with their ground state (2 atoms, 15×15×15 k-mesh): 27 s on 4 vCPUs (Intel Xeon)"}, {"method": "rev-vdW-DF2", "program": "VASP 6.6.1", "structure_from": "rev-vdW-DF2", "calculation": "lattice dynamics at Γ", "values": {"highest phonon at Γ without LO–TO splitting": 117}, "minus_measured": {"highest phonon at Γ without LO–TO splitting": -16}}, {"method": "revPBE+D3", "program": "our DFT code", "structure_from": "revPBE+D3", "calculation": "lattice dynamics at Γ", "values": {"highest phonon at Γ without LO–TO splitting": 125}, "minus_measured": {"highest phonon at Γ without LO–TO splitting": -8}, "vCPU_hours": 0.029, "longest_run": "Our DFT code, revPBE+D3 DFPT Γ-point phonons with their ground state (2 atoms, 15×15×15 k-mesh): 26 s on 4 vCPUs (Intel Xeon)"}, {"method": "rVV10", "program": "VASP 6.6.1", "structure_from": "rVV10", "calculation": "lattice dynamics at Γ", "values": {"highest phonon at Γ without LO–TO splitting": 114}, "minus_measured": {"highest phonon at Γ without LO–TO splitting": -19}}, {"method": "vdW-DF-cx", "program": "VASP 6.6.1", "structure_from": "vdW-DF-cx", "calculation": "lattice dynamics at Γ", "values": {"highest phonon at Γ without LO–TO splitting": 122}, "minus_measured": {"highest phonon at Γ without LO–TO splitting": -11}}, {"method": "vdW-DF2", "program": "VASP 6.6.1", "structure_from": "vdW-DF2", "calculation": "lattice dynamics at Γ", "values": {"highest phonon at Γ without LO–TO splitting": 96.3}, "minus_measured": {"highest phonon at Γ without LO–TO splitting": -36.7}}, {"method": "vdW-DF3-opt2", "program": "VASP 6.6.1", "structure_from": "vdW-DF3-opt2", "calculation": "lattice dynamics at Γ", "values": {"highest phonon at Γ without LO–TO splitting": 119}, "minus_measured": {"highest phonon at Γ without LO–TO splitting": -14}}], "meta-GGAs": [{"method": "LAK", "program": "VASP 6.6.1", "structure_from": "LAK", "calculation": "lattice dynamics at Γ", "values": {"highest phonon at Γ without LO–TO splitting": 96.2}, "minus_measured": {"highest phonon at Γ without LO–TO splitting": -36.8}}, {"method": "MS2", "program": "VASP 6.6.1", "structure_from": "MS2", "calculation": "lattice dynamics at Γ", "values": {"highest phonon at Γ without LO–TO splitting": 113}, "minus_measured": {"highest phonon at Γ without LO–TO splitting": -20}}, {"method": "OFR2", "program": "VASP 6.6.1", "structure_from": "OFR2", "calculation": "lattice dynamics at Γ", "values": {"highest phonon at Γ without LO–TO splitting": 121}, "minus_measured": {"highest phonon at Γ without LO–TO splitting": -12}}, {"method": "revTPSS", "program": "VASP 6.6.1", "structure_from": "revTPSS", "calculation": "lattice dynamics at Γ", "values": {"highest phonon at Γ without LO–TO splitting": 111}, "minus_measured": {"highest phonon at Γ without LO–TO splitting": -22}}, {"method": "r²SCAN", "program": "our DFT code", "structure_from": "r²SCAN", "calculation": "lattice dynamics at Γ", "values": {"highest phonon at Γ without LO–TO splitting": 115}, "minus_measured": {"highest phonon at Γ without LO–TO splitting": -18}, "vCPU_hours": 0.16, "longest_run": "Our DFT code, r²SCAN DFPT Γ-point phonons with their ground state (2 atoms, 15×15×15 k-mesh): 35 s on 16 vCPUs (Intel Xeon)"}, {"method": "r²SCAN+D3", "program": "our DFT code", "structure_from": "r²SCAN+D3", "calculation": "lattice dynamics at Γ", "values": {"highest phonon at Γ without LO–TO splitting": 121}, "minus_measured": {"highest phonon at Γ without LO–TO splitting": -12}, "vCPU_hours": 0.14, "longest_run": "Our DFT code, r²SCAN+D3 DFPT Γ-point phonons with their ground state (2 atoms, 15×15×15 k-mesh): 32 s on 16 vCPUs (Intel Xeon)"}, {"method": "r²SCAN+D4", "program": "our DFT code", "structure_from": "r²SCAN+D4", "calculation": "lattice dynamics at Γ", "values": {"highest phonon at Γ without LO–TO splitting": 119}, "minus_measured": {"highest phonon at Γ without LO–TO splitting": -14}, "vCPU_hours": 0.058, "longest_run": "Our DFT code, r²SCAN+D4 finite-difference Γ-point phonons with their ground state (2 atoms, 15×15×15 k-mesh): 13 s on 16 vCPUs (Intel Xeon)"}, {"method": "r²SCAN+rVV10", "program": "our DFT code", "structure_from": "r²SCAN+rVV10", "calculation": "lattice dynamics at Γ", "values": {"highest phonon at Γ without LO–TO splitting": 121}, "minus_measured": {"highest phonon at Γ without LO–TO splitting": -12}, "vCPU_hours": 0.12, "longest_run": "Our DFT code, r²SCAN+rVV10 finite-difference Γ-point phonons with their ground state (2 atoms, 15×15×15 k-mesh): 26 s on 16 vCPUs (Intel Xeon)"}, {"method": "SCAN", "program": "VASP 6.6.1", "structure_from": "SCAN", "calculation": "lattice dynamics at Γ", "values": {"highest phonon at Γ without LO–TO splitting": 109}, "minus_measured": {"highest phonon at Γ without LO–TO splitting": -24}}], "hybrid functionals": [{"method": "B3LYP", "program": "our DFT code", "structure_from": "B3LYP", "calculation": "lattice dynamics at Γ", "values": {"highest phonon at Γ without LO–TO splitting": 105}, "minus_measured": {"highest phonon at Γ without LO–TO splitting": -28}, "vCPU_hours": 5.4, "longest_run": "Our DFT code, B3LYP finite-difference Γ-point phonons with their ground state (2 atoms, 15×15×15 k-mesh): 10 min on 32 vCPUs (Intel Xeon)"}, {"method": "HSE06", "program": "our DFT code", "structure_from": "HSE06", "calculation": "lattice dynamics at Γ", "values": {"highest phonon at Γ without LO–TO splitting": 119}, "minus_measured": {"highest phonon at Γ without LO–TO splitting": -14}, "vCPU_hours": 1.2, "longest_run": "Our DFT code, HSE06 finite-difference Γ-point phonons with their ground state (2 atoms, 15×15×15 k-mesh): 2.3 min on 32 vCPUs (AMD EPYC)"}, {"method": "HSE06+D3", "program": "our DFT code", "structure_from": "HSE06+D3", "calculation": "lattice dynamics at Γ", "values": {"highest phonon at Γ without LO–TO splitting": 133}, "minus_measured": {"highest phonon at Γ without LO–TO splitting": 0}, "vCPU_hours": 1.8, "longest_run": "Our DFT code, HSE06+D3 finite-difference Γ-point phonons with their ground state (2 atoms, 15×15×15 k-mesh): 3.3 min on 32 vCPUs (AMD EPYC)"}, {"method": "HSEsol", "program": "our DFT code", "structure_from": "HSEsol", "calculation": "lattice dynamics at Γ", "values": {"highest phonon at Γ without LO–TO splitting": 128}, "minus_measured": {"highest phonon at Γ without LO–TO splitting": -5}, "vCPU_hours": 2.5, "longest_run": "Our DFT code, HSEsol finite-difference Γ-point phonons with their ground state (2 atoms, 15×15×15 k-mesh): 4.6 min on 32 vCPUs (AMD EPYC)"}, {"method": "PBE0", "program": "our DFT code", "structure_from": "PBE0", "calculation": "lattice dynamics at Γ", "values": {"highest phonon at Γ without LO–TO splitting": 118}, "minus_measured": {"highest phonon at Γ without LO–TO splitting": -15}, "vCPU_hours": 2.3, "longest_run": "Our DFT code, PBE0 finite-difference Γ-point phonons with their ground state (2 atoms, 15×15×15 k-mesh): 4.3 min on 32 vCPUs (AMD EPYC)"}, {"method": "r²SCAN0", "program": "our DFT code", "structure_from": "r²SCAN0", "calculation": "lattice dynamics at Γ", "values": {"highest phonon at Γ without LO–TO splitting": 118}, "minus_measured": {"highest phonon at Γ without LO–TO splitting": -15}, "vCPU_hours": 0.52, "longest_run": "Our DFT code, r²SCAN0 DFPT Γ-point phonons with their ground state (2 atoms, 9×9×9 k-mesh): 59 s on 32 vCPUs (AMD EPYC)"}, {"method": "r²SCANh", "program": "our DFT code", "structure_from": "r²SCANh", "calculation": "lattice dynamics at Γ", "values": {"highest phonon at Γ without LO–TO splitting": 117}, "minus_measured": {"highest phonon at Γ without LO–TO splitting": -16}, "vCPU_hours": 2.1, "longest_run": "Our DFT code, r²SCANh finite-difference Γ-point phonons with their ground state (2 atoms, 15×15×15 k-mesh): 3.9 min on 32 vCPUs (Intel Xeon)"}]}, "without_a_value": [{"methods": ["lattice dynamics at Γ, on r²SCAN-L in VASP"], "why": "It gave no result. The electrons did not reach self-consistency in VASP."}]}